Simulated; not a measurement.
{"formula": "Tl3AsSe3", "space_group": "R3m", "property": "permittivity and refractive index", "units": {}, "notes": ["An index that is measured with visible or near-infrared light lies above its long-wavelength limit, and the more so the nearer the light is to the gap.", "The starting structure is a calculated one from the Materials Project, with 7 atoms in the primitive cell.", "A method without structure_from relaxed the crystal itself. Its time sums all of its runs on this crystal, with any search of magnetic orders. A method with structure_from starts from that ground state, whose runs its time leaves out, and so does one with relaxed_again_from, which then relaxes the crystal by its own method. Runs on elements and free atoms, which many crystals share, are mostly left out too. Machines differ, so like runs' times can differ severalfold. K-points are counted before symmetry."], "measured": [{"quantity": "refractive index along c", "value": 3.141, "conditions": "for light of 5.26 μm polarised along c", "source": "quoted by Durvasula and Murarka, GACIAC HB-84-01, 1984"}, {"quantity": "refractive index in the basal plane", "value": 3.321, "conditions": "for light of 5.26 μm polarised in the basal plane", "source": "quoted by Durvasula and Murarka, GACIAC HB-84-01, 1984"}], "calculated": {"hybrid functionals": [{"method": "r²SCAN+rVV10 with independent particles and HSE06's gap, at long wavelengths", "program": "dft", "structure_from": "r²SCAN+rVV10", "calculation": "an absorption spectrum", "qualified_as": {"refractive index": "a mean over directions"}, "values": {"refractive index": 3.25}, "vCPU_hours": 4.4, "longest_run": "HSE06 single point with band energies (7 atoms, 100 k-points, bands at 2 k-points): 15 min on 16 vCPUs (Intel Xeon)"}]}}